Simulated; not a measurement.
{"formula": "CoGa3", "space_group": "P4_2/mnm", "property": "magnetic order and moments", "units": {}, "notes": ["The measured volume is a single paper's, mostly at room temperature, and other papers' can differ from it by 1 or 2%.", "The starting structure is a measured one from the Crystallography Open Database, with 16 atoms in the primitive cell.", "Each ground state has the lowest of a few collinear magnetic orders, which needn't be the real crystal's.", "A method without structure_from relaxed the crystal itself. Its time sums all of its runs on this crystal, with any search of magnetic orders. A method with structure_from starts from that ground state, whose runs its time leaves out, and so does one with relaxed_again_from, which then relaxes the crystal by its own method. Runs on elements and free atoms, which many crystals share, are mostly left out too. Machines differ, so like runs' times can differ severalfold. K-points are counted before symmetry."], "measured": [{"quantity": "magnetic order", "value": "none", "conditions": "down to 3 K, by ⁶⁹Ga nuclear quadrupole resonance, on a powder", "source": "Gippius et al., arXiv:1311.1501, 2013"}], "calculated": {"the local density approximation": [{"method": "LDA, among collinear orders", "program": "our DFT code", "values": {"magnetic order": "none"}, "volume_above_measured_percent": -6.1, "vCPU_hours": 0.39, "longest_run": "Our DFT code, LDA single point (16 atoms, 128 k-points, spin-polarised, light settings): 37 s on 4 vCPUs (AMD EPYC)"}], "GGAs": [{"method": "AM05, among collinear orders", "program": "VASP 6.6.1", "values": {"magnetic order": "none"}, "volume_above_measured_percent": -3.3}, {"method": "BLYP, among collinear orders", "program": "our DFT code", "values": {"magnetic order": "none"}, "volume_above_measured_percent": 9.2, "vCPU_hours": 0.54, "longest_run": "Our DFT code, BLYP single point (16 atoms, 128 k-points, spin-polarised, light settings): 70 s on 4 vCPUs (AMD EPYC)"}, {"method": "PBE, among collinear orders", "program": "VASP 6.6.1", "values": {"magnetic order": "none"}, "volume_above_measured_percent": 2.0}, {"method": "PBE, among collinear orders", "program": "our DFT code", "values": {"magnetic order": "none"}, "volume_above_measured_percent": 1.8, "vCPU_hours": 0.56, "longest_run": "Our DFT code, PBE single point (32 atoms, 4×4×4 k-mesh, spin-polarised, light settings): 77 s on 4 vCPUs (AMD EPYC)"}, {"method": "PBEsol, among collinear orders", "program": "our DFT code", "values": {"magnetic order": "none"}, "volume_above_measured_percent": -3.0, "vCPU_hours": 0.56, "longest_run": "Our DFT code, PBEsol single point with band energies (16 atoms, 192 k-points, bands at 295 k-points): 40 s on 16 vCPUs (Intel Xeon)"}, {"method": "PBEsol, among collinear orders", "program": "VASP 6.6.1", "values": {"magnetic order": "none"}, "volume_above_measured_percent": -2.8}, {"method": "revPBE, among collinear orders", "program": "our DFT code", "values": {"magnetic order": "none"}, "volume_above_measured_percent": 3.9, "vCPU_hours": 0.64, "longest_run": "Our DFT code, revPBE single point (32 atoms, 4×4×4 k-mesh, spin-polarised, light settings): 81 s on 4 vCPUs (AMD EPYC)"}, {"method": "RPBE, among collinear orders", "program": "our DFT code", "values": {"magnetic order": "none"}, "volume_above_measured_percent": 4.8, "vCPU_hours": 0.58, "longest_run": "Our DFT code, RPBE single point (16 atoms, 320 k-points): 40 s on 4 vCPUs (AMD EPYC)"}], "GGAs with dispersion forces": [{"method": "BEEF-vdW, among collinear orders", "program": "VASP 6.6.1", "values": {"magnetic order": "none"}, "volume_above_measured_percent": 4.2}, {"method": "optB86b-vdW, among collinear orders", "program": "VASP 6.6.1", "values": {"magnetic order": "none"}, "volume_above_measured_percent": -0.2}, {"method": "optB88-vdW, among collinear orders", "program": "VASP 6.6.1", "values": {"magnetic order": "none"}, "volume_above_measured_percent": 2.2}, {"method": "PBE+D3, among collinear orders", "program": "our DFT code", "values": {"magnetic order": "none"}, "volume_above_measured_percent": -1.8, "vCPU_hours": 0.65, "longest_run": "Our DFT code, PBE+D3 single point (32 atoms, 4×4×4 k-mesh, spin-polarised, light settings): 75 s on 4 vCPUs (AMD EPYC)"}, {"method": "rev-vdW-DF2, among collinear orders", "program": "VASP 6.6.1", "values": {"magnetic order": "none"}, "volume_above_measured_percent": 0.4}, {"method": "revPBE+D3, among collinear orders", "program": "our DFT code", "values": {"magnetic order": "none"}, "volume_above_measured_percent": -3.1, "vCPU_hours": 0.45, "longest_run": "Our DFT code, revPBE+D3 single point (16 atoms, 128 k-points, spin-polarised, light settings): 60 s on 4 vCPUs (AMD EPYC)"}, {"method": "rVV10, among collinear orders", "program": "VASP 6.6.1", "values": {"magnetic order": "none"}, "volume_above_measured_percent": 4.6}, {"method": "vdW-DF-cx, among collinear orders", "program": "VASP 6.6.1", "values": {"magnetic order": "none"}, "volume_above_measured_percent": -1.8}, {"method": "vdW-DF2, among collinear orders", "program": "VASP 6.6.1", "values": {"magnetic order": "none"}, "volume_above_measured_percent": 15.0}, {"method": "vdW-DF3-opt2, among collinear orders", "program": "VASP 6.6.1", "values": {"magnetic order": "none"}, "volume_above_measured_percent": 0.0}], "meta-GGAs": [{"method": "LAK, among collinear orders", "program": "VASP 6.6.1", "values": {"magnetic order": "ferromagnetic"}, "volume_above_measured_percent": 5.3}, {"method": "MS2, among collinear orders", "program": "VASP 6.6.1", "values": {"magnetic order": "none"}, "volume_above_measured_percent": -3.0}, {"method": "OFR2, among collinear orders", "program": "VASP 6.6.1", "values": {"magnetic order": "none"}, "volume_above_measured_percent": -3.0}, {"method": "revTPSS, among collinear orders", "program": "VASP 6.6.1", "values": {"magnetic order": "none"}, "volume_above_measured_percent": -3.6}, {"method": "r²SCAN+D3, among collinear orders", "program": "our DFT code", "values": {"magnetic order": "none"}, "volume_above_measured_percent": -3.6, "vCPU_hours": 1.0, "longest_run": "Our DFT code, r²SCAN+D3 single point with band energies (16 atoms, 192 k-points, bands at 294 k-points): 72 s on 16 vCPUs (AMD EPYC)"}, {"method": "r²SCAN+D4, among collinear orders", "program": "our DFT code", "values": {"magnetic order": "none"}, "volume_above_measured_percent": -3.4, "vCPU_hours": 0.79, "longest_run": "Our DFT code, r²SCAN+D4 single point (16 atoms, 128 k-points, spin-polarised, light settings): 35 s on 4 vCPUs (AMD EPYC)"}, {"method": "r²SCAN+rVV10, among collinear orders", "program": "our DFT code", "values": {"magnetic order": "none"}, "volume_above_measured_percent": -3.1, "vCPU_hours": 0.85, "longest_run": "Our DFT code, r²SCAN+rVV10 single point with band energies (16 atoms, 192 k-points, bands at 294 k-points): 41 s on 16 vCPUs (Intel Xeon)"}, {"method": "r²SCAN, among collinear orders", "program": "our DFT code", "values": {"magnetic order": "none"}, "volume_above_measured_percent": -2.0, "vCPU_hours": 0.84, "longest_run": "Our DFT code, r²SCAN single point (32 atoms, 4×4×4 k-mesh, spin-polarised, light settings): 30 s on 16 vCPUs (AMD EPYC)"}, {"method": "r²SCAN, among collinear orders", "program": "VASP 6.6.1", "values": {"magnetic order": "none"}, "volume_above_measured_percent": -2.1}, {"method": "r²SCAN, among collinear orders", "program": "ABINIT 10.8.3", "values": {"magnetic order": "none"}, "volume_above_measured_percent": -1.8}, {"method": "r²SCAN-L, among collinear orders", "program": "VASP 6.6.1", "caution": "Some of these results are doubtful; see the notes after them.", "values": {"magnetic order": "none"}, "volume_above_measured_percent": -0.7, "notes_on_the_results": {"notes": ["No lower state came from starting with parallel or opposed spins. But a rougher run with a net moment of 2 μB held in the primitive cell lay 24 meV per atom lower, so a state with moments probably lies lower."]}}], "hybrid functionals": [{"method": "B3LYP, among a few collinear orders from r²SCAN's search", "program": "our DFT code", "values": {"magnetic order": "none"}, "volume_above_measured_percent": 3.1, "vCPU_hours": 4.7, "longest_run": "Our DFT code, B3LYP relaxation (16 atoms, 54 k-points, 5 steps): 8.7 min on 16 vCPUs (Intel Xeon)"}, {"method": "HSE06+D3, among a few collinear orders from r²SCAN's search", "program": "our DFT code", "values": {"magnetic order": "none"}, "volume_above_measured_percent": -6.5, "vCPU_hours": 5.1, "longest_run": "Our DFT code, HSE06+D3 relaxation (16 atoms, 54 k-points, 4 steps): 6.4 min on 16 vCPUs (Intel Xeon)"}, {"method": "HSE06, among a few collinear orders from r²SCAN's search", "program": "our DFT code", "values": {"magnetic order": "none"}, "volume_above_measured_percent": -2.2, "vCPU_hours": 4.0, "longest_run": "Our DFT code, HSE06 relaxation (16 atoms, 54 k-points, 3 steps): 3.5 min on 16 vCPUs (AMD EPYC)"}, {"method": "HSEsol, among a few collinear orders from r²SCAN's search", "program": "our DFT code", "values": {"magnetic order": "none"}, "volume_above_measured_percent": -5.2, "vCPU_hours": 4.1, "longest_run": "Our DFT code, HSEsol single point (16 atoms, 54 k-points, spin-polarised): 5.3 min on 16 vCPUs (Intel Xeon)"}, {"method": "PBE0, among a few collinear orders from r²SCAN's search", "program": "our DFT code", "values": {"magnetic order": "none"}, "volume_above_measured_percent": -2.5, "vCPU_hours": 5.1, "longest_run": "Our DFT code, PBE0 relaxation (16 atoms, 54 k-points, 4 steps): 7.5 min on 16 vCPUs (AMD EPYC)"}, {"method": "r²SCAN0, among a few collinear orders from r²SCAN's search", "program": "our DFT code", "qualified_as": {"magnetic order": "its energy against the other sort of order wasn't established"}, "values": {"magnetic order": "ferromagnetic"}, "volume_above_measured_percent": -0.9, "vCPU_hours": 6.7, "longest_run": "Our DFT code, r²SCAN0 relaxation (16 atoms, 54 k-points, spin-polarised, 4 steps): 8.7 min on 16 vCPUs (AMD EPYC)"}, {"method": "r²SCANh, among a few collinear orders from r²SCAN's search", "program": "our DFT code", "values": {"magnetic order": "none"}, "volume_above_measured_percent": -3.2, "vCPU_hours": 6.1, "longest_run": "Our DFT code, r²SCANh relaxation (16 atoms, 54 k-points, 4 steps): 6.8 min on 16 vCPUs (Intel Xeon)"}]}, "without_a_value": [{"methods": ["SCAN in VASP"], "why": "Our set-up doesn't run it."}, {"methods": ["PBE+U in our DFT code"], "why": "Our set-up doesn't run it: PBE+U's Hubbard U and elements' energies were fitted to oxides, and don't hold in an alloy."}]}